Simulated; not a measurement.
{"formula": "Zr5Si3", "space_group": "P6_3/mcm", "property": "cell", "units": {"volume": "Å³ per atom", "a": "Å", "c": "Å"}, "notes": ["The measured volume is a single paper's, mostly at room temperature, and other papers' can differ from it by 1 or 2%.", "A calculated cell leaves out zero-point and thermal expansion, unless its method names them.", "The starting structure is a measured one from the Crystallography Open Database, with 16 atoms in the primitive cell.", "A method without structure_from relaxed the crystal itself. Its time sums all of its runs on this crystal, with any search of magnetic orders. A method with structure_from starts from that ground state, whose runs its time leaves out, and so does one with relaxed_again_from, which then relaxes the crystal by its own method. Runs on elements and free atoms, which many crystals share, are mostly left out too. Machines differ, so like runs' times can differ severalfold. K-points are counted before symmetry."], "measured": [{"quantity": "volume", "value": 18.71, "conditions": "at an unlisted temperature", "source": "Monatshefte für Chemie 84, 677, 1953; COD 1540890"}, {"quantity": "a", "value": 7.886, "conditions": "at an unlisted temperature", "source": "Monatshefte für Chemie 84, 677, 1953; COD 1540890"}, {"quantity": "c", "value": 5.558, "conditions": "at an unlisted temperature", "source": "Monatshefte für Chemie 84, 677, 1953; COD 1540890"}], "calculated": {"learned potentials": [{"method": "MACE-MPA-0 (a learned potential that was trained on PBE), at its own relaxed structure and not DFT's", "program": "UPET 0.3.1; MACE 0.3.16; ASE 3.30", "calculation": "a look by learned potentials", "values": {"volume": 19.05}, "minus_measured": {"volume": 0.34}, "vCPU_hours": 0.18, "longest_run": "The learned potentials MACE-MPA-0, PET-MAD, PET-OMat and PET-OMATPES, relaxation in each (16 atoms): 29 s on 4 vCPUs (Intel Xeon)", "time_is_shared_with": ["PET-MAD", "PET-OMATPES", "PET-OMat"]}, {"method": "PET-MAD (a learned potential that was trained on r²SCAN), at its own relaxed structure and not DFT's", "program": "UPET 0.3.1; MACE 0.3.16; ASE 3.30", "calculation": "a look by learned potentials", "values": {"volume": 19.35}, "minus_measured": {"volume": 0.64}, "vCPU_hours": 0.18, "longest_run": "The learned potentials MACE-MPA-0, PET-MAD, PET-OMat and PET-OMATPES, relaxation in each (16 atoms): 29 s on 4 vCPUs (Intel Xeon)", "time_is_shared_with": ["PET-OMATPES", "PET-OMat", "MACE-MPA-0"]}, {"method": "PET-OMat (a learned potential that was trained on PBE), at its own relaxed structure and not DFT's", "program": "UPET 0.3.1; MACE 0.3.16; ASE 3.30", "calculation": "a look by learned potentials", "values": {"volume": 19.35}, "minus_measured": {"volume": 0.64}, "vCPU_hours": 0.18, "longest_run": "The learned potentials MACE-MPA-0, PET-MAD, PET-OMat and PET-OMATPES, relaxation in each (16 atoms): 29 s on 4 vCPUs (Intel Xeon)", "time_is_shared_with": ["PET-MAD", "PET-OMATPES", "MACE-MPA-0"]}, {"method": "PET-OMATPES (a learned potential that was trained on r²SCAN), at its own relaxed structure and not DFT's", "program": "UPET 0.3.1; MACE 0.3.16; ASE 3.30", "calculation": "a look by learned potentials", "values": {"volume": 19.25}, "minus_measured": {"volume": 0.54}, "vCPU_hours": 0.18, "longest_run": "The learned potentials MACE-MPA-0, PET-MAD, PET-OMat and PET-OMATPES, relaxation in each (16 atoms): 29 s on 4 vCPUs (Intel Xeon)", "time_is_shared_with": ["PET-MAD", "PET-OMat", "MACE-MPA-0"]}], "the local density approximation": [{"method": "LDA", "program": "our DFT code", "values": {"volume": 18.39, "a": 7.883, "c": 5.467}, "minus_measured": {"volume": -0.32, "a": -0.003, "c": -0.091}, "volume_above_measured_percent": -1.7, "vCPU_hours": 0.31, "longest_run": "Our DFT code, LDA relaxation (16 atoms, 175 k-points, 6 steps): 52 s on 16 vCPUs (AMD EPYC)"}], "GGAs": [{"method": "BLYP", "program": "our DFT code", "values": {"volume": 20.09, "a": 8.093, "c": 5.667}, "minus_measured": {"volume": 1.38, "a": 0.207, "c": 0.109}, "volume_above_measured_percent": 7.4, "vCPU_hours": 0.61, "longest_run": "Our DFT code, BLYP single point (32 atoms, 108 k-points, spin-polarised, light settings): 40 s on 16 vCPUs (Intel Xeon)"}, {"method": "PBE", "program": "VASP 6.6.1", "values": {"volume": 19.33, "a": 8.002, "c": 5.576}, "minus_measured": {"volume": 0.62, "a": 0.116, "c": 0.018}, "volume_above_measured_percent": 3.3}, {"method": "PBE", "program": "our DFT code", "values": {"volume": 19.32, "a": 8, "c": 5.577}, "minus_measured": {"volume": 0.61, "a": 0.114, "c": 0.019}, "volume_above_measured_percent": 3.3, "vCPU_hours": 0.61, "longest_run": "Our DFT code, PBE single point (32 atoms, 100 k-points, spin-polarised, light settings): 56 s on 16 vCPUs (Intel Xeon)"}, {"method": "PBEsol", "program": "our DFT code", "values": {"volume": 18.77, "a": 7.933, "c": 5.51}, "minus_measured": {"volume": 0.06, "a": 0.047, "c": -0.048}, "volume_above_measured_percent": 0.3, "vCPU_hours": 0.68, "longest_run": "Our DFT code, PBEsol single point (32 atoms, 100 k-points, spin-polarised, light settings): 53 s on 16 vCPUs (Intel Xeon)"}, {"method": "PBEsol", "program": "VASP 6.6.1", "values": {"volume": 18.78, "a": 7.936, "c": 5.511}, "minus_measured": {"volume": 0.07, "a": 0.05, "c": -0.047}, "volume_above_measured_percent": 0.4}, {"method": "revPBE", "program": "our DFT code", "values": {"volume": 19.57, "a": 8.032, "c": 5.605}, "minus_measured": {"volume": 0.86, "a": 0.146, "c": 0.047}, "volume_above_measured_percent": 4.6, "vCPU_hours": 0.57, "longest_run": "Our DFT code, revPBE single point (16 atoms, 175 k-points, spin-polarised, light settings): 49 s on 4 vCPUs (Intel Xeon)"}, {"method": "RPBE", "program": "our DFT code", "values": {"volume": 19.66, "a": 8.044, "c": 5.615}, "minus_measured": {"volume": 0.95, "a": 0.158, "c": 0.057}, "volume_above_measured_percent": 5.1, "vCPU_hours": 0.83, "longest_run": "Our DFT code, RPBE single point (32 atoms, 126 k-points, spin-polarised, light settings): 57 s on 16 vCPUs (AMD EPYC)"}], "GGAs with dispersion forces": [{"method": "BEEF-vdW", "program": "VASP 6.6.1", "values": {"volume": 19.28, "a": 7.995, "c": 5.572}, "minus_measured": {"volume": 0.57, "a": 0.109, "c": 0.014}, "volume_above_measured_percent": 3.0}, {"method": "optB86b-vdW", "program": "VASP 6.6.1", "values": {"volume": 19.08, "a": 7.974, "c": 5.544}, "minus_measured": {"volume": 0.37, "a": 0.088, "c": -0.014}, "volume_above_measured_percent": 2.0}, {"method": "optB88-vdW", "program": "VASP 6.6.1", "values": {"volume": 19.33, "a": 8.005, "c": 5.575}, "minus_measured": {"volume": 0.62, "a": 0.119, "c": 0.017}, "volume_above_measured_percent": 3.3}, {"method": "PBE+D3", "program": "our DFT code", "values": {"volume": 18.67, "a": 7.918, "c": 5.501}, "minus_measured": {"volume": -0.04, "a": 0.032, "c": -0.057}, "volume_above_measured_percent": -0.2, "vCPU_hours": 0.65, "longest_run": "Our DFT code, PBE+D3 single point (32 atoms, 100 k-points, spin-polarised, light settings): 72 s on 16 vCPUs (Intel Xeon)"}, {"method": "rev-vdW-DF2", "program": "VASP 6.6.1", "values": {"volume": 19.1, "a": 7.976, "c": 5.547}, "minus_measured": {"volume": 0.39, "a": 0.09, "c": -0.011}, "volume_above_measured_percent": 2.1}, {"method": "revPBE+D3", "program": "our DFT code", "values": {"volume": 18.35, "a": 7.879, "c": 5.462}, "minus_measured": {"volume": -0.36, "a": -0.007, "c": -0.096}, "volume_above_measured_percent": -1.9, "vCPU_hours": 0.7, "longest_run": "Our DFT code, revPBE+D3 single point (32 atoms, 126 k-points, spin-polarised, light settings): 57 s on 16 vCPUs (Intel Xeon)"}, {"method": "rVV10", "program": "VASP 6.6.1", "values": {"volume": 19.54, "a": 8.023, "c": 5.609}, "minus_measured": {"volume": 0.83, "a": 0.137, "c": 0.051}, "volume_above_measured_percent": 4.5}, {"method": "vdW-DF-cx", "program": "VASP 6.6.1", "values": {"volume": 18.91, "a": 7.953, "c": 5.522}, "minus_measured": {"volume": 0.2, "a": 0.067, "c": -0.036}, "volume_above_measured_percent": 1.0}, {"method": "vdW-DF2", "program": "VASP 6.6.1", "values": {"volume": 20.31, "a": 8.116, "c": 5.696}, "minus_measured": {"volume": 1.6, "a": 0.23, "c": 0.138}, "volume_above_measured_percent": 8.5}, {"method": "vdW-DF3-opt2", "program": "VASP 6.6.1", "values": {"volume": 19.04, "a": 7.969, "c": 5.54}, "minus_measured": {"volume": 0.33, "a": 0.083, "c": -0.018}, "volume_above_measured_percent": 1.8}], "meta-GGAs": [{"method": "LAK", "program": "VASP 6.6.1", "values": {"volume": 19.81, "a": 8.059, "c": 5.636}, "minus_measured": {"volume": 1.1, "a": 0.173, "c": 0.078}, "volume_above_measured_percent": 5.9}, {"method": "MS2", "program": "VASP 6.6.1", "values": {"volume": 19.1, "a": 7.974, "c": 5.55}, "minus_measured": {"volume": 0.39, "a": 0.088, "c": -0.008}, "volume_above_measured_percent": 2.1}, {"method": "OFR2", "program": "VASP 6.6.1", "values": {"volume": 19.07, "a": 7.965, "c": 5.552}, "minus_measured": {"volume": 0.36, "a": 0.079, "c": -0.006}, "volume_above_measured_percent": 1.9}, {"method": "revTPSS", "program": "VASP 6.6.1", "values": {"volume": 18.94, "a": 7.954, "c": 5.53}, "minus_measured": {"volume": 0.23, "a": 0.068, "c": -0.028}, "volume_above_measured_percent": 1.2}, {"method": "r²SCAN", "program": "our DFT code", "values": {"volume": 19.29, "a": 7.997, "c": 5.573}, "minus_measured": {"volume": 0.58, "a": 0.111, "c": 0.015}, "volume_above_measured_percent": 3.1, "vCPU_hours": 1.4, "longest_run": "Our DFT code, r²SCAN single point (32 atoms, 100 k-points, spin-polarised, light settings): 2.6 min on 16 vCPUs (AMD EPYC)"}, {"method": "r²SCAN", "program": "VASP 6.6.1", "values": {"volume": 19.29, "a": 7.997, "c": 5.572}, "minus_measured": {"volume": 0.58, "a": 0.111, "c": 0.014}, "volume_above_measured_percent": 3.1}, {"method": "r²SCAN", "program": "ABINIT 10.8.3", "values": {"volume": 19.27, "a": 7.994, "c": 5.571}, "minus_measured": {"volume": 0.56, "a": 0.108, "c": 0.013}, "volume_above_measured_percent": 3.0}, {"method": "r²SCAN+D3", "program": "our DFT code", "values": {"volume": 18.99, "a": 7.96, "c": 5.538}, "minus_measured": {"volume": 0.28, "a": 0.074, "c": -0.02}, "volume_above_measured_percent": 1.5, "vCPU_hours": 1.3, "longest_run": "Our DFT code, r²SCAN+D3 single point (32 atoms, 100 k-points, spin-polarised, light settings): 2.0 min on 16 vCPUs (Intel Xeon)"}, {"method": "r²SCAN+D4", "program": "our DFT code", "values": {"volume": 19.18, "a": 7.983, "c": 5.56}, "minus_measured": {"volume": 0.47, "a": 0.097, "c": 0.002}, "volume_above_measured_percent": 2.5, "vCPU_hours": 1.2, "longest_run": "Our DFT code, r²SCAN+D4 single point (32 atoms, 100 k-points, spin-polarised, light settings): 1.9 min on 16 vCPUs (Intel Xeon)"}, {"method": "r²SCAN+rVV10", "program": "our DFT code", "values": {"volume": 19.16, "a": 7.981, "c": 5.556}, "minus_measured": {"volume": 0.45, "a": 0.095, "c": -0.002}, "volume_above_measured_percent": 2.4, "vCPU_hours": 1.5, "longest_run": "Our DFT code, r²SCAN+rVV10 relaxation (16 atoms, 175 k-points, spin-polarised, 5 steps): 86 s on 16 vCPUs (AMD EPYC)"}, {"method": "r²SCAN-L", "program": "VASP 6.6.1", "values": {"volume": 19.23, "a": 7.986, "c": 5.572}, "minus_measured": {"volume": 0.52, "a": 0.1, "c": 0.014}, "volume_above_measured_percent": 2.8}, {"method": "SCAN", "program": "VASP 6.6.1", "values": {"volume": 19.26, "a": 7.995, "c": 5.567}, "minus_measured": {"volume": 0.55, "a": 0.109, "c": 0.009}, "volume_above_measured_percent": 3.0}], "hybrid functionals": [{"method": "B3LYP", "program": "our DFT code", "values": {"volume": 19.66, "a": 8.041, "c": 5.617}, "minus_measured": {"volume": 0.95, "a": 0.155, "c": 0.059}, "volume_above_measured_percent": 5.1, "vCPU_hours": 6.5, "longest_run": "Our DFT code, B3LYP relaxation (16 atoms, 80 k-points, 5 steps): 19 min on 16 vCPUs (AMD EPYC)"}, {"method": "HSE06", "program": "our DFT code", "values": {"volume": 19.09, "a": 7.971, "c": 5.549}, "minus_measured": {"volume": 0.38, "a": 0.085, "c": -0.009}, "volume_above_measured_percent": 2.0, "vCPU_hours": 2.6, "longest_run": "Our DFT code, HSE06 relaxation (16 atoms, 80 k-points, 4 steps): 4.6 min on 16 vCPUs (AMD EPYC)"}, {"method": "HSE06", "program": "VASP 6.6.1", "values": {"volume": 19.1, "a": 7.947, "c": 5.589}, "minus_measured": {"volume": 0.39, "a": 0.061, "c": 0.031}, "volume_above_measured_percent": 2.1}, {"method": "HSE06+D3", "program": "our DFT code", "values": {"volume": 18.22, "a": 7.86, "c": 5.449}, "minus_measured": {"volume": -0.49, "a": -0.026, "c": -0.109}, "volume_above_measured_percent": -2.6, "vCPU_hours": 3.6, "longest_run": "Our DFT code, HSE06+D3 relaxation (16 atoms, 80 k-points, 5 steps): 7.9 min on 16 vCPUs (AMD EPYC)"}, {"method": "HSEsol", "program": "our DFT code", "values": {"volume": 18.72, "a": 7.925, "c": 5.507}, "minus_measured": {"volume": 0.01, "a": 0.039, "c": -0.051}, "volume_above_measured_percent": 0.1, "vCPU_hours": 2.4, "longest_run": "Our DFT code, HSEsol relaxation (16 atoms, 80 k-points, 5 steps): 3.6 min on 16 vCPUs (AMD EPYC)"}, {"method": "PBE0", "program": "our DFT code", "values": {"volume": 19.07, "a": 7.968, "c": 5.548}, "minus_measured": {"volume": 0.36, "a": 0.082, "c": -0.01}, "volume_above_measured_percent": 1.9, "vCPU_hours": 2.9, "longest_run": "Our DFT code, PBE0 relaxation (16 atoms, 80 k-points, 4 steps): 5.6 min on 16 vCPUs (Intel Xeon)"}, {"method": "r²SCAN0", "program": "our DFT code", "values": {"volume": 19.08, "a": 7.971, "c": 5.549}, "minus_measured": {"volume": 0.37, "a": 0.085, "c": -0.009}, "volume_above_measured_percent": 2.0, "vCPU_hours": 2.4, "longest_run": "Our DFT code, r²SCAN0 relaxation (16 atoms, 80 k-points, 4 steps): 3.7 min on 16 vCPUs (AMD EPYC)"}, {"method": "r²SCANh", "program": "our DFT code", "values": {"volume": 19.19, "a": 7.987, "c": 5.559}, "minus_measured": {"volume": 0.48, "a": 0.101, "c": 0.001}, "volume_above_measured_percent": 2.6, "vCPU_hours": 3.3, "longest_run": "Our DFT code, r²SCANh relaxation (16 atoms, 80 k-points, 4 steps): 7.3 min on 16 vCPUs (Intel Xeon)"}]}, "without_a_value": [{"methods": ["AM05 in VASP"], "why": "It gave no result. The electrons did not reach self-consistency."}]}